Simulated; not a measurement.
{"formula": "Cr3C2", "space_group": "Pnma", "property": "cell", "units": {"volume": "Å³ per atom", "a": "Å", "b": "Å", "c": "Å"}, "notes": ["The measured volume is a single paper's, mostly at room temperature, and other papers' can differ from it by 1 or 2%.", "A calculated cell leaves out zero-point and thermal expansion, unless its method names them.", "The starting structure is a measured one from the Crystallography Open Database, with 20 atoms in the primitive cell.", "Each ground state has the lowest of a few collinear magnetic orders, which needn't be the real crystal's.", "A method without structure_from relaxed the crystal itself. Its time sums all of its runs on this crystal, with any search of magnetic orders. A method with structure_from starts from that ground state, whose runs its time leaves out, and so does one with relaxed_again_from, which then relaxes the crystal by its own method. Runs on elements and free atoms, which many crystals share, are mostly left out too. Machines differ, so like runs' times can differ severalfold. K-points are counted before symmetry."], "measured": [{"quantity": "volume", "value": 8.98, "conditions": "at an unlisted temperature", "source": "Acta Chemica Scandinavica, 1969; COD 9009906"}, {"quantity": "a", "value": 5.533, "conditions": "at an unlisted temperature", "source": "Acta Chemica Scandinavica, 1969; COD 9009906"}, {"quantity": "b", "value": 2.829, "conditions": "at an unlisted temperature", "source": "Acta Chemica Scandinavica, 1969; COD 9009906"}, {"quantity": "c", "value": 11.472, "conditions": "at an unlisted temperature", "source": "Acta Chemica Scandinavica, 1969; COD 9009906"}], "calculated": {"learned potentials": [{"method": "MACE-MPA-0 (a learned potential that was trained on PBE), at its own relaxed structure and not DFT's", "program": "UPET 0.3.1; MACE 0.3.16; ASE 3.30", "calculation": "a look by learned potentials", "values": {"volume": 8.56}, "minus_measured": {"volume": -0.42}, "vCPU_hours": 0.27, "longest_run": "The learned potentials MACE-MPA-0, PET-MAD, PET-OMat and PET-OMATPES, relaxation in each (40 atoms): 60 s on 4 vCPUs (AMD EPYC)", "time_is_shared_with": ["PET-OMATPES", "PET-OMat"]}, {"method": "PET-OMat (a learned potential that was trained on PBE), at its own relaxed structure and not DFT's", "program": "UPET 0.3.1; MACE 0.3.16; ASE 3.30", "calculation": "a look by learned potentials", "values": {"volume": 8.74}, "minus_measured": {"volume": -0.24}, "vCPU_hours": 0.27, "longest_run": "The learned potentials MACE-MPA-0, PET-MAD, PET-OMat and PET-OMATPES, relaxation in each (40 atoms): 60 s on 4 vCPUs (AMD EPYC)", "time_is_shared_with": ["PET-OMATPES", "MACE-MPA-0"]}, {"method": "PET-OMATPES (a learned potential that was trained on r²SCAN), at its own relaxed structure and not DFT's", "program": "UPET 0.3.1; MACE 0.3.16; ASE 3.30", "calculation": "a look by learned potentials", "values": {"volume": 8.64}, "minus_measured": {"volume": -0.34}, "vCPU_hours": 0.27, "longest_run": "The learned potentials MACE-MPA-0, PET-MAD, PET-OMat and PET-OMATPES, relaxation in each (40 atoms): 60 s on 4 vCPUs (AMD EPYC)", "time_is_shared_with": ["PET-OMat", "MACE-MPA-0"]}], "the local density approximation": [{"method": "LDA", "program": "our DFT code", "values": {"volume": 8.31, "a": 5.379, "b": 2.742, "c": 11.267}, "minus_measured": {"volume": -0.67, "a": -0.154, "b": -0.087, "c": -0.205}, "volume_above_measured_percent": -7.5, "magnetic_order": "none", "vCPU_hours": 5.0, "longest_run": "Our DFT code, LDA single point (20 atoms, 180 k-points, spin-polarised, light settings): 6.5 min on 4 vCPUs (Intel Xeon)"}], "GGAs": [{"method": "AM05", "program": "VASP 6.6.1", "values": {"volume": 8.46, "a": 5.413, "b": 2.757, "c": 11.341}, "minus_measured": {"volume": -0.52, "a": -0.12, "b": -0.072, "c": -0.131}, "volume_above_measured_percent": -5.8, "magnetic_order": "none"}, {"method": "BLYP", "program": "our DFT code", "values": {"volume": 9.1, "a": 5.563, "b": 2.826, "c": 11.577}, "minus_measured": {"volume": 0.12, "a": 0.03, "b": -0.003, "c": 0.105}, "volume_above_measured_percent": 1.4, "magnetic_order": "none", "vCPU_hours": 11, "longest_run": "Our DFT code, BLYP single point (20 atoms, 180 k-points, spin-polarised, light settings): 6.9 min on 4 vCPUs (Intel Xeon)"}, {"method": "PBE", "program": "VASP 6.6.1", "values": {"volume": 8.76, "a": 5.481, "b": 2.789, "c": 11.464}, "minus_measured": {"volume": -0.22, "a": -0.052, "b": -0.04, "c": -0.008}, "volume_above_measured_percent": -2.4, "magnetic_order": "none"}, {"method": "PBE", "program": "our DFT code", "values": {"volume": 8.75, "a": 5.48, "b": 2.788, "c": 11.461}, "minus_measured": {"volume": -0.23, "a": -0.053, "b": -0.041, "c": -0.011}, "volume_above_measured_percent": -2.5, "magnetic_order": "none", "vCPU_hours": 9.5, "longest_run": "Our DFT code, PBE single point (20 atoms, 200 k-points, spin-polarised, light settings): 8.0 min on 4 vCPUs (Intel Xeon)"}, {"method": "PBEsol", "program": "our DFT code", "values": {"volume": 8.5, "a": 5.422, "b": 2.761, "c": 11.352}, "minus_measured": {"volume": -0.48, "a": -0.111, "b": -0.068, "c": -0.12}, "volume_above_measured_percent": -5.4, "magnetic_order": "none", "vCPU_hours": 6.2, "longest_run": "Our DFT code, PBEsol single point (20 atoms, 180 k-points, spin-polarised, light settings): 8.5 min on 4 vCPUs (Intel Xeon)"}, {"method": "PBEsol", "program": "VASP 6.6.1", "values": {"volume": 8.51, "a": 5.425, "b": 2.762, "c": 11.356}, "minus_measured": {"volume": -0.47, "a": -0.108, "b": -0.067, "c": -0.116}, "volume_above_measured_percent": -5.2, "magnetic_order": "none"}, {"method": "revPBE", "program": "our DFT code", "values": {"volume": 8.86, "a": 5.503, "b": 2.799, "c": 11.511}, "minus_measured": {"volume": -0.12, "a": -0.03, "b": -0.03, "c": 0.039}, "volume_above_measured_percent": -1.3, "magnetic_order": "none", "vCPU_hours": 13, "longest_run": "Our DFT code, revPBE relaxation (20 atoms, 200 k-points, spin-polarised, 8 steps): 8.8 min on 16 vCPUs (Intel Xeon)"}, {"method": "RPBE", "program": "our DFT code", "values": {"volume": 8.91, "a": 5.512, "b": 2.803, "c": 11.53}, "minus_measured": {"volume": -0.07, "a": -0.021, "b": -0.026, "c": 0.058}, "volume_above_measured_percent": -0.8, "magnetic_order": "none", "vCPU_hours": 17, "longest_run": "Our DFT code, RPBE relaxation (20 atoms, 200 k-points, spin-polarised, 10 steps): 11 min on 16 vCPUs (Intel Xeon)"}], "GGAs with dispersion forces": [{"method": "BEEF-vdW", "program": "VASP 6.6.1", "values": {"volume": 8.79, "a": 5.484, "b": 2.794, "c": 11.466}, "minus_measured": {"volume": -0.19, "a": -0.049, "b": -0.035, "c": -0.006}, "volume_above_measured_percent": -2.1, "magnetic_order": "none"}, {"method": "optB86b-vdW", "program": "VASP 6.6.1", "values": {"volume": 8.65, "a": 5.454, "b": 2.78, "c": 11.405}, "minus_measured": {"volume": -0.33, "a": -0.079, "b": -0.049, "c": -0.067}, "volume_above_measured_percent": -3.7, "magnetic_order": "none"}, {"method": "optB88-vdW", "program": "VASP 6.6.1", "values": {"volume": 8.77, "a": 5.483, "b": 2.794, "c": 11.449}, "minus_measured": {"volume": -0.21, "a": -0.05, "b": -0.035, "c": -0.023}, "volume_above_measured_percent": -2.3, "magnetic_order": "none"}, {"method": "PBE+D3", "program": "our DFT code", "values": {"volume": 8.56, "a": 5.434, "b": 2.769, "c": 11.373}, "minus_measured": {"volume": -0.42, "a": -0.099, "b": -0.06, "c": -0.099}, "volume_above_measured_percent": -4.7, "magnetic_order": "none", "vCPU_hours": 9.7, "longest_run": "Our DFT code, PBE+D3 single point (20 atoms, 200 k-points, spin-polarised, light settings): 7.8 min on 4 vCPUs (Intel Xeon)"}, {"method": "rev-vdW-DF2", "program": "VASP 6.6.1", "values": {"volume": 8.66, "a": 5.457, "b": 2.781, "c": 11.41}, "minus_measured": {"volume": -0.32, "a": -0.076, "b": -0.048, "c": -0.062}, "volume_above_measured_percent": -3.6, "magnetic_order": "none"}, {"method": "revPBE+D3", "program": "our DFT code", "values": {"volume": 8.47, "a": 5.412, "b": 2.762, "c": 11.333}, "minus_measured": {"volume": -0.51, "a": -0.121, "b": -0.067, "c": -0.139}, "volume_above_measured_percent": -5.7, "magnetic_order": "none", "vCPU_hours": 8.7, "longest_run": "Our DFT code, revPBE+D3 single point (20 atoms, 180 k-points, spin-polarised, light settings): 12 min on 4 vCPUs (Intel Xeon)"}, {"method": "rVV10", "program": "VASP 6.6.1", "values": {"volume": 8.92, "a": 5.517, "b": 2.805, "c": 11.53}, "minus_measured": {"volume": -0.06, "a": -0.016, "b": -0.024, "c": 0.058}, "volume_above_measured_percent": -0.6, "magnetic_order": "none"}, {"method": "vdW-DF-cx", "program": "VASP 6.6.1", "values": {"volume": 8.57, "a": 5.436, "b": 2.771, "c": 11.374}, "minus_measured": {"volume": -0.41, "a": -0.097, "b": -0.058, "c": -0.098}, "volume_above_measured_percent": -4.6, "magnetic_order": "none"}, {"method": "vdW-DF2", "program": "VASP 6.6.1", "values": {"volume": 9.28, "a": 5.6, "b": 2.845, "c": 11.653}, "minus_measured": {"volume": 0.3, "a": 0.067, "b": 0.016, "c": 0.181}, "volume_above_measured_percent": 3.4, "magnetic_order": "none"}, {"method": "vdW-DF3-opt2", "program": "VASP 6.6.1", "values": {"volume": 8.63, "a": 5.452, "b": 2.778, "c": 11.398}, "minus_measured": {"volume": -0.35, "a": -0.081, "b": -0.051, "c": -0.074}, "volume_above_measured_percent": -3.9, "magnetic_order": "none"}], "meta-GGAs": [{"method": "MS2", "program": "VASP 6.6.1", "notes": ["In our tests on magnetic metals, MS2's runs in VASP on one structure settled in states up to 0.17 eV per atom apart."], "values": {"volume": 8.82, "a": 5.537, "b": 2.795, "c": 11.4}, "minus_measured": {"volume": -0.16, "a": 0.004, "b": -0.034, "c": -0.072}, "volume_above_measured_percent": -1.7, "magnetic_order": "antiferromagnetic"}, {"method": "OFR2", "program": "VASP 6.6.1", "values": {"volume": 8.63, "a": 5.453, "b": 2.781, "c": 11.377}, "minus_measured": {"volume": -0.35, "a": -0.08, "b": -0.048, "c": -0.095}, "volume_above_measured_percent": -3.9, "magnetic_order": "none"}, {"method": "revTPSS", "program": "VASP 6.6.1", "values": {"volume": 8.57, "a": 5.437, "b": 2.776, "c": 11.363}, "minus_measured": {"volume": -0.41, "a": -0.096, "b": -0.053, "c": -0.109}, "volume_above_measured_percent": -4.5, "magnetic_order": "none"}, {"method": "r²SCAN", "program": "our DFT code", "values": {"volume": 8.91, "a": 5.544, "b": 2.795, "c": 11.504}, "minus_measured": {"volume": -0.07, "a": 0.011, "b": -0.034, "c": 0.032}, "volume_above_measured_percent": -0.7, "magnetic_order": "antiferromagnetic", "vCPU_hours": 61, "longest_run": "Our DFT code, r²SCAN relaxation (20 atoms, 200 k-points, spin-polarised, 12 steps): 18 min on 16 vCPUs (AMD EPYC)"}, {"method": "r²SCAN", "program": "VASP 6.6.1", "values": {"volume": 8.92, "a": 5.549, "b": 2.796, "c": 11.501}, "minus_measured": {"volume": -0.06, "a": 0.016, "b": -0.033, "c": 0.029}, "volume_above_measured_percent": -0.6, "magnetic_order": "antiferromagnetic"}, {"method": "r²SCAN", "program": "ABINIT 10.8.3", "values": {"volume": 8.9, "a": 5.545, "b": 2.794, "c": 11.492}, "minus_measured": {"volume": -0.08, "a": 0.012, "b": -0.035, "c": 0.02}, "volume_above_measured_percent": -0.8, "magnetic_order": "antiferromagnetic"}, {"method": "r²SCAN+D3", "program": "our DFT code", "values": {"volume": 8.79, "a": 5.513, "b": 2.786, "c": 11.445}, "minus_measured": {"volume": -0.19, "a": -0.02, "b": -0.043, "c": -0.027}, "volume_above_measured_percent": -2.1, "magnetic_order": "antiferromagnetic", "vCPU_hours": 56, "longest_run": "Our DFT code, r²SCAN+D3 relaxation (20 atoms, 200 k-points, spin-polarised, 14 steps): 30 min on 16 vCPUs (AMD EPYC)"}, {"method": "r²SCAN+D4", "program": "our DFT code", "values": {"volume": 8.83, "a": 5.523, "b": 2.789, "c": 11.463}, "minus_measured": {"volume": -0.15, "a": -0.01, "b": -0.04, "c": -0.009}, "volume_above_measured_percent": -1.7, "magnetic_order": "antiferromagnetic", "vCPU_hours": 53, "longest_run": "Our DFT code, r²SCAN+D4 relaxation (20 atoms, 200 k-points, spin-polarised, 13 steps): 21 min on 16 vCPUs (Intel Xeon)"}, {"method": "r²SCAN+rVV10", "program": "our DFT code", "values": {"volume": 8.84, "a": 5.525, "b": 2.79, "c": 11.467}, "minus_measured": {"volume": -0.14, "a": -0.008, "b": -0.039, "c": -0.005}, "volume_above_measured_percent": -1.6, "magnetic_order": "antiferromagnetic", "vCPU_hours": 51, "longest_run": "Our DFT code, r²SCAN+rVV10 single point (20 atoms, 200 k-points, spin-polarised, light settings): 8.8 min on 16 vCPUs (Intel Xeon)"}, {"method": "SCAN", "program": "VASP 6.6.1", "values": {"volume": 8.83, "a": 5.537, "b": 2.785, "c": 11.454}, "minus_measured": {"volume": -0.15, "a": 0.004, "b": -0.044, "c": -0.018}, "volume_above_measured_percent": -1.6, "magnetic_order": "antiferromagnetic"}], "hybrid functionals": [{"method": "B3LYP", "program": "our DFT code", "values": {"volume": 9.45, "a": 5.699, "b": 2.808, "c": 11.81}, "minus_measured": {"volume": 0.47, "a": 0.166, "b": -0.021, "c": 0.338}, "volume_above_measured_percent": 5.3, "magnetic_order": "antiferromagnetic", "vCPU_hours": 200, "longest_run": "Our DFT code, B3LYP relaxation (20 atoms, 135 k-points, spin-polarised, 7 steps): 80 min on 32 vCPUs (Intel Xeon)"}, {"method": "HSE06+D3", "program": "our DFT code", "values": {"volume": 8.87, "a": 5.569, "b": 2.755, "c": 11.565}, "minus_measured": {"volume": -0.11, "a": 0.036, "b": -0.074, "c": 0.093}, "volume_above_measured_percent": -1.2, "magnetic_order": "antiferromagnetic", "vCPU_hours": 105, "longest_run": "Our DFT code, HSE06+D3 relaxation (20 atoms, 135 k-points, spin-polarised, 7 steps): 31 min on 32 vCPUs (AMD EPYC)"}, {"method": "HSEsol", "program": "our DFT code", "values": {"volume": 8.89, "a": 5.573, "b": 2.758, "c": 11.573}, "minus_measured": {"volume": -0.09, "a": 0.04, "b": -0.071, "c": 0.101}, "volume_above_measured_percent": -0.9, "magnetic_order": "antiferromagnetic", "vCPU_hours": 115, "longest_run": "Our DFT code, HSEsol relaxation (20 atoms, 135 k-points, spin-polarised, 7 steps): 43 min on 32 vCPUs (Intel Xeon)"}, {"method": "PBE0", "program": "our DFT code", "values": {"volume": 9.18, "a": 5.641, "b": 2.779, "c": 11.714}, "minus_measured": {"volume": 0.2, "a": 0.108, "b": -0.05, "c": 0.242}, "volume_above_measured_percent": 2.3, "magnetic_order": "antiferromagnetic", "vCPU_hours": 224, "longest_run": "Our DFT code, PBE0 relaxation (20 atoms, 135 k-points, spin-polarised, 16 steps): 2.2 h on 32 vCPUs (Intel Xeon)"}, {"method": "r²SCAN0", "program": "our DFT code", "values": {"volume": 9.88, "a": 5.912, "b": 2.874, "c": 11.633}, "minus_measured": {"volume": 0.9, "a": 0.379, "b": 0.045, "c": 0.161}, "volume_above_measured_percent": 10.1, "magnetic_order": "antiferromagnetic", "vCPU_hours": 197, "longest_run": "Our DFT code, r²SCAN0 relaxation (20 atoms, 135 k-points, spin-polarised, 10 steps): 85 min on 32 vCPUs (AMD EPYC)"}, {"method": "r²SCANh", "program": "our DFT code", "values": {"volume": 9.16, "a": 5.636, "b": 2.787, "c": 11.662}, "minus_measured": {"volume": 0.18, "a": 0.103, "b": -0.042, "c": 0.19}, "volume_above_measured_percent": 2.0, "magnetic_order": "antiferromagnetic", "vCPU_hours": 149, "longest_run": "Our DFT code, r²SCANh single point (20 atoms, 135 k-points, spin-polarised): 46 min on 32 vCPUs (Intel Xeon)"}]}, "without_a_value": [{"methods": ["HSE06 in our DFT code"], "why": "It gave no result. The electrons lost their state as the crystal relaxed in HSE06."}, {"methods": ["LAK in VASP"], "why": "It gave no result. It was stopped before it finished."}, {"methods": ["PBE+U in our DFT code"], "why": "Our set-up doesn't run it: PBE+U's Hubbard U and elements' energies were fitted to oxides, and don't hold in an alloy."}]}